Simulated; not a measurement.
{"formula": "CaCl2", "space_group": "Pnnm", "property": "cell", "units": {"volume": "Å³ per atom", "a": "Å", "b": "Å", "c": "Å"}, "notes": ["The measured volume is a single paper's, mostly at room temperature, and other papers' can differ from it by 1 or 2%.", "A calculated cell leaves out zero-point and thermal expansion, unless its method names them.", "The starting structure is a measured one from the Crystallography Open Database, with 6 atoms in the primitive cell.", "A method without structure_from relaxed the crystal itself. Its time sums all of its runs on this crystal, with any search of magnetic orders. A method with structure_from starts from that ground state, whose runs its time leaves out, and so does one with relaxed_again_from, which then relaxes the crystal by its own method. Runs on elements and free atoms, which many crystals share, are mostly left out too. Machines differ, so like runs' times can differ severalfold. K-points are counted before symmetry."], "measured": [{"quantity": "volume", "value": 28.09, "conditions": "at an unlisted temperature", "source": "Zeitschrift für Kristallographie 90, 374, 1935; COD 1011280", "remark": "Cells that old were often given in kX units, and so may be 0.2% too short."}, {"quantity": "a", "value": 6.24, "conditions": "at an unlisted temperature", "source": "Zeitschrift für Kristallographie 90, 374, 1935; COD 1011280"}, {"quantity": "b", "value": 6.43, "conditions": "at an unlisted temperature", "source": "Zeitschrift für Kristallographie 90, 374, 1935; COD 1011280"}, {"quantity": "c", "value": 4.2, "conditions": "at an unlisted temperature", "source": "Zeitschrift für Kristallographie 90, 374, 1935; COD 1011280"}], "calculated": {"learned potentials": [{"method": "MACE-MPA-0 (a learned potential that was trained on PBE), at its own relaxed structure and not DFT's", "program": "UPET 0.3.1; MACE 0.3.16; ASE 3.30", "calculation": "a look by learned potentials", "qualified_as": {"volume": "in space group P4_2/mnm"}, "values": {"volume": 29.25}, "minus_measured": {"volume": 1.16}, "vCPU_hours": 0.4, "longest_run": "The learned potentials MACE-MPA-0, PET-MAD, PET-OMat and PET-OMATPES, relaxation in each (38 atoms): 1.7 min on 4 vCPUs (AMD EPYC)", "time_is_shared_with": ["PET-MAD", "PET-OMATPES", "PET-OMat"]}, {"method": "PET-MAD (a learned potential that was trained on r²SCAN), at its own relaxed structure and not DFT's", "program": "UPET 0.3.1; MACE 0.3.16; ASE 3.30", "calculation": "a look by learned potentials", "values": {"volume": 28.12}, "minus_measured": {"volume": 0.03}, "vCPU_hours": 0.4, "longest_run": "The learned potentials MACE-MPA-0, PET-MAD, PET-OMat and PET-OMATPES, relaxation in each (38 atoms): 1.7 min on 4 vCPUs (AMD EPYC)", "time_is_shared_with": ["PET-OMATPES", "PET-OMat", "MACE-MPA-0"]}, {"method": "PET-OMat (a learned potential that was trained on PBE), at its own relaxed structure and not DFT's", "program": "UPET 0.3.1; MACE 0.3.16; ASE 3.30", "calculation": "a look by learned potentials", "values": {"volume": 29.13}, "minus_measured": {"volume": 1.04}, "vCPU_hours": 0.4, "longest_run": "The learned potentials MACE-MPA-0, PET-MAD, PET-OMat and PET-OMATPES, relaxation in each (38 atoms): 1.7 min on 4 vCPUs (AMD EPYC)", "time_is_shared_with": ["PET-MAD", "PET-OMATPES", "MACE-MPA-0"]}, {"method": "PET-OMATPES (a learned potential that was trained on r²SCAN), at its own relaxed structure and not DFT's", "program": "UPET 0.3.1; MACE 0.3.16; ASE 3.30", "calculation": "a look by learned potentials", "values": {"volume": 28.16}, "minus_measured": {"volume": 0.07}, "vCPU_hours": 0.4, "longest_run": "The learned potentials MACE-MPA-0, PET-MAD, PET-OMat and PET-OMATPES, relaxation in each (38 atoms): 1.7 min on 4 vCPUs (AMD EPYC)", "time_is_shared_with": ["PET-MAD", "PET-OMat", "MACE-MPA-0"]}], "the local density approximation": [{"method": "LDA", "program": "our DFT code", "values": {"volume": 25.63, "a": 6.025, "b": 6.306, "c": 4.047}, "minus_measured": {"volume": -2.46, "a": -0.215, "b": -0.124, "c": -0.153}, "volume_above_measured_percent": -8.8, "vCPU_hours": 0.033, "longest_run": "Our DFT code, LDA single point with band energies (6 atoms, 60 k-points, bands at 102 k-points): 8 s on 4 vCPUs (Intel Xeon)"}], "GGAs": [{"method": "AM05", "program": "VASP 6.6.1", "values": {"volume": 28.41}, "minus_measured": {"volume": 0.32}, "volume_above_measured_percent": 1.2}, {"method": "BLYP", "program": "our DFT code", "values": {"volume": 30.25}, "minus_measured": {"volume": 2.16}, "volume_above_measured_percent": 7.7, "vCPU_hours": 0.034, "longest_run": "Our DFT code, BLYP single point with band energies (6 atoms, 54 k-points, bands at 93 k-points): 10 s on 4 vCPUs (Intel Xeon)"}, {"method": "PBE", "program": "VASP 6.6.1", "values": {"volume": 29.07, "a": 6.417, "b": 6.487, "c": 4.191}, "minus_measured": {"volume": 0.98, "a": 0.177, "b": 0.057, "c": -0.009}, "volume_above_measured_percent": 3.5}, {"method": "PBE", "program": "our DFT code", "values": {"volume": 29.14, "a": 6.434, "b": 6.478, "c": 4.195}, "minus_measured": {"volume": 1.05, "a": 0.194, "b": 0.048, "c": -0.005}, "volume_above_measured_percent": 3.8, "vCPU_hours": 0.04, "longest_run": "Our DFT code, PBE single point with band energies (6 atoms, 54 k-points, bands at 93 k-points): 9 s on 4 vCPUs (Intel Xeon)", "notes_on_the_results": {"notes": ["Its relaxed structure has space group P4_2/mnm, to within 0.1 Å."]}}, {"method": "PBEsol", "program": "our DFT code", "values": {"volume": 27.36, "a": 6.202, "b": 6.415, "c": 4.127}, "minus_measured": {"volume": -0.73, "a": -0.038, "b": -0.015, "c": -0.073}, "volume_above_measured_percent": -2.6, "vCPU_hours": 0.024, "longest_run": "Our DFT code, PBEsol single point with band energies (6 atoms, 54 k-points, bands at 87 k-points): 5 s on 4 vCPUs (AMD EPYC)"}, {"method": "PBEsol", "program": "VASP 6.6.1", "values": {"volume": 27.26, "a": 6.175, "b": 6.423, "c": 4.124}, "minus_measured": {"volume": -0.83, "a": -0.065, "b": -0.007, "c": -0.076}, "volume_above_measured_percent": -2.9}, {"method": "revPBE", "program": "our DFT code", "values": {"volume": 30.51}, "minus_measured": {"volume": 2.42}, "volume_above_measured_percent": 8.6, "vCPU_hours": 0.038, "longest_run": "Our DFT code, revPBE relaxation (6 atoms, 192 k-points, 5 steps): 12 s on 4 vCPUs (Intel Xeon)"}, {"method": "RPBE", "program": "our DFT code", "values": {"volume": 30.89}, "minus_measured": {"volume": 2.8}, "volume_above_measured_percent": 10.0, "vCPU_hours": 0.037, "longest_run": "Our DFT code, RPBE single point with band energies (6 atoms, 54 k-points, bands at 93 k-points): 11 s on 4 vCPUs (Intel Xeon)"}], "GGAs with dispersion forces": [{"method": "BEEF-vdW", "program": "VASP 6.6.1", "values": {"volume": 29.53, "a": 6.364, "b": 6.608, "c": 4.214}, "minus_measured": {"volume": 1.44, "a": 0.124, "b": 0.178, "c": 0.014}, "volume_above_measured_percent": 5.2}, {"method": "optB86b-vdW", "program": "VASP 6.6.1", "values": {"volume": 27.36, "a": 6.162, "b": 6.463, "c": 4.121}, "minus_measured": {"volume": -0.73, "a": -0.078, "b": 0.033, "c": -0.079}, "volume_above_measured_percent": -2.6}, {"method": "optB88-vdW", "program": "VASP 6.6.1", "values": {"volume": 27.47, "a": 6.167, "b": 6.478, "c": 4.126}, "minus_measured": {"volume": -0.62, "a": -0.073, "b": 0.048, "c": -0.074}, "volume_above_measured_percent": -2.2}, {"method": "PBE+D3", "program": "our DFT code", "values": {"volume": 27.33, "a": 6.148, "b": 6.453, "c": 4.133}, "minus_measured": {"volume": -0.76, "a": -0.092, "b": 0.023, "c": -0.067}, "volume_above_measured_percent": -2.7, "vCPU_hours": 0.029, "longest_run": "Our DFT code, PBE+D3 single point with band energies (6 atoms, 54 k-points, bands at 87 k-points): 7 s on 4 vCPUs (Intel Xeon)"}, {"method": "rev-vdW-DF2", "program": "VASP 6.6.1", "values": {"volume": 27.47, "a": 6.173, "b": 6.471, "c": 4.127}, "minus_measured": {"volume": -0.62, "a": -0.067, "b": 0.041, "c": -0.073}, "volume_above_measured_percent": -2.2}, {"method": "revPBE+D3", "program": "our DFT code", "values": {"volume": 27.27, "a": 6.118, "b": 6.454, "c": 4.144}, "minus_measured": {"volume": -0.82, "a": -0.122, "b": 0.024, "c": -0.056}, "volume_above_measured_percent": -2.9, "vCPU_hours": 0.022, "longest_run": "Our DFT code, revPBE+D3 single point (6 atoms, 54 k-points, spin-polarised): 4 s on 4 vCPUs (Intel Xeon)"}, {"method": "rVV10", "program": "VASP 6.6.1", "values": {"volume": 27.52, "a": 6.161, "b": 6.482, "c": 4.135}, "minus_measured": {"volume": -0.57, "a": -0.079, "b": 0.052, "c": -0.065}, "volume_above_measured_percent": -2.0}, {"method": "vdW-DF-cx", "program": "VASP 6.6.1", "values": {"volume": 27.36, "a": 6.16, "b": 6.458, "c": 4.127}, "minus_measured": {"volume": -0.73, "a": -0.08, "b": 0.028, "c": -0.073}, "volume_above_measured_percent": -2.6}, {"method": "vdW-DF2", "program": "VASP 6.6.1", "values": {"volume": 29.01, "a": 6.287, "b": 6.589, "c": 4.201}, "minus_measured": {"volume": 0.92, "a": 0.047, "b": 0.159, "c": 0.001}, "volume_above_measured_percent": 3.3}, {"method": "vdW-DF3-opt2", "program": "VASP 6.6.1", "values": {"volume": 27.16, "a": 6.144, "b": 6.451, "c": 4.112}, "minus_measured": {"volume": -0.93, "a": -0.096, "b": 0.021, "c": -0.088}, "volume_above_measured_percent": -3.3}], "meta-GGAs": [{"method": "LAK", "program": "VASP 6.6.1", "values": {"volume": 27.81, "a": 6.202, "b": 6.488, "c": 4.147}, "minus_measured": {"volume": -0.28, "a": -0.038, "b": 0.058, "c": -0.053}, "volume_above_measured_percent": -1.0}, {"method": "MS2", "program": "VASP 6.6.1", "values": {"volume": 28.24, "a": 6.273, "b": 6.481, "c": 4.167}, "minus_measured": {"volume": 0.15, "a": 0.033, "b": 0.051, "c": -0.033}, "volume_above_measured_percent": 0.5}, {"method": "revTPSS", "program": "VASP 6.6.1", "values": {"volume": 28.72, "a": 6.339, "b": 6.485, "c": 4.191}, "minus_measured": {"volume": 0.63, "a": 0.099, "b": 0.055, "c": -0.009}, "volume_above_measured_percent": 2.2}, {"method": "r²SCAN", "program": "our DFT code", "values": {"volume": 28.09, "a": 6.249, "b": 6.491, "c": 4.155}, "minus_measured": {"volume": 0.0, "a": 0.009, "b": 0.061, "c": -0.045}, "volume_above_measured_percent": 0.0, "vCPU_hours": 0.036, "longest_run": "Our DFT code, r²SCAN single point with band energies (6 atoms, 54 k-points, bands at 87 k-points): 9 s on 4 vCPUs (Intel Xeon)"}, {"method": "r²SCAN", "program": "VASP 6.6.1", "values": {"volume": 28.03, "a": 6.245, "b": 6.488, "c": 4.15}, "minus_measured": {"volume": -0.06, "a": 0.005, "b": 0.058, "c": -0.05}, "volume_above_measured_percent": -0.2}, {"method": "r²SCAN", "program": "ABINIT 10.8.3", "values": {"volume": 28.32, "a": 6.286, "b": 6.49, "c": 4.166}, "minus_measured": {"volume": 0.23, "a": 0.046, "b": 0.06, "c": -0.034}, "volume_above_measured_percent": 0.8}, {"method": "r²SCAN+D3", "program": "our DFT code", "values": {"volume": 27.41, "a": 6.167, "b": 6.457, "c": 4.13}, "minus_measured": {"volume": -0.68, "a": -0.073, "b": 0.027, "c": -0.07}, "volume_above_measured_percent": -2.4, "vCPU_hours": 0.029, "longest_run": "Our DFT code, r²SCAN+D3 single point (6 atoms, 54 k-points, spin-polarised): 5 s on 4 vCPUs (Intel Xeon)"}, {"method": "r²SCAN+D4", "program": "our DFT code", "values": {"volume": 27.62, "a": 6.189, "b": 6.467, "c": 4.14}, "minus_measured": {"volume": -0.47, "a": -0.051, "b": 0.037, "c": -0.06}, "volume_above_measured_percent": -1.7, "vCPU_hours": 0.03, "longest_run": "Our DFT code, r²SCAN+D4 single point (6 atoms, 240 k-points): 8 s on 4 vCPUs (Intel Xeon)"}, {"method": "r²SCAN+rVV10", "program": "our DFT code", "values": {"volume": 27.36, "a": 6.16, "b": 6.463, "c": 4.124}, "minus_measured": {"volume": -0.73, "a": -0.08, "b": 0.033, "c": -0.076}, "volume_above_measured_percent": -2.6, "vCPU_hours": 0.03, "longest_run": "Our DFT code, r²SCAN+rVV10 single point (6 atoms, 240 k-points): 7 s on 4 vCPUs (Intel Xeon)"}, {"method": "r²SCAN-L", "program": "VASP 6.6.1", "values": {"volume": 27.52, "a": 6.187, "b": 6.465, "c": 4.128}, "minus_measured": {"volume": -0.57, "a": -0.053, "b": 0.035, "c": -0.072}, "volume_above_measured_percent": -2.0}, {"method": "SCAN", "program": "VASP 6.6.1", "values": {"volume": 27.81, "a": 6.227, "b": 6.474, "c": 4.139}, "minus_measured": {"volume": -0.28, "a": -0.013, "b": 0.044, "c": -0.061}, "volume_above_measured_percent": -1.0}], "hybrid functionals": [{"method": "B3LYP", "program": "our DFT code", "values": {"volume": 29.66}, "minus_measured": {"volume": 1.57}, "volume_above_measured_percent": 5.6, "vCPU_hours": 0.19, "longest_run": "Our DFT code, B3LYP relaxation (6 atoms, 16 k-points, 8 steps): 25 s on 16 vCPUs (AMD EPYC)"}, {"method": "HSE06", "program": "our DFT code", "values": {"volume": 28.86, "a": 6.416, "b": 6.443, "c": 4.189}, "minus_measured": {"volume": 0.77, "a": 0.176, "b": 0.013, "c": -0.011}, "volume_above_measured_percent": 2.8, "vCPU_hours": 0.16, "longest_run": "Our DFT code, HSE06 relaxation (6 atoms, 16 k-points, 10 steps): 18 s on 16 vCPUs (Intel Xeon)", "notes_on_the_results": {"notes": ["Its relaxed structure has space group P4_2/mnm, to within 0.1 Å."]}}, {"method": "HSE06", "program": "VASP 6.6.1", "values": {"volume": 28.74, "a": 6.358, "b": 6.473, "c": 4.189}, "minus_measured": {"volume": 0.65, "a": 0.118, "b": 0.043, "c": -0.011}, "volume_above_measured_percent": 2.3}, {"method": "HSE06+D3", "program": "our DFT code", "values": {"volume": 26.94, "a": 6.098, "b": 6.429, "c": 4.124}, "minus_measured": {"volume": -1.15, "a": -0.142, "b": -0.001, "c": -0.076}, "volume_above_measured_percent": -4.1, "vCPU_hours": 0.13, "longest_run": "Our DFT code, HSE06 single point with band energies (6 atoms, 45 k-points, bands at 4 k-points): 13 s on 16 vCPUs (Intel Xeon)"}, {"method": "HSEsol", "program": "our DFT code", "values": {"volume": 27.47, "a": 6.201, "b": 6.429, "c": 4.135}, "minus_measured": {"volume": -0.62, "a": -0.039, "b": -0.001, "c": -0.065}, "volume_above_measured_percent": -2.2, "vCPU_hours": 0.23, "longest_run": "Our DFT code, HSEsol relaxation (6 atoms, 16 k-points, 4 steps): 22 s on 16 vCPUs (Intel Xeon)"}, {"method": "PBE0", "program": "our DFT code", "values": {"volume": 28.75, "a": 6.368, "b": 6.471, "c": 4.186}, "minus_measured": {"volume": 0.66, "a": 0.128, "b": 0.041, "c": -0.014}, "volume_above_measured_percent": 2.4, "vCPU_hours": 0.15, "longest_run": "Our DFT code, PBE0 relaxation (6 atoms, 16 k-points, 8 steps): 17 s on 16 vCPUs (AMD EPYC)"}, {"method": "r²SCAN0", "program": "our DFT code", "values": {"volume": 28.09, "a": 6.249, "b": 6.491, "c": 4.155}, "minus_measured": {"volume": 0.0, "a": 0.009, "b": 0.061, "c": -0.045}, "volume_above_measured_percent": 0.0, "vCPU_hours": 0.16, "longest_run": "Our DFT code, r²SCAN0 single point with band energies (6 atoms, 45 k-points, bands at 3 k-points): 19 s on 16 vCPUs (Intel Xeon)"}, {"method": "r²SCANh", "program": "our DFT code", "values": {"volume": 28.09, "a": 6.249, "b": 6.491, "c": 4.155}, "minus_measured": {"volume": 0.0, "a": 0.009, "b": 0.061, "c": -0.045}, "volume_above_measured_percent": 0.0, "vCPU_hours": 0.1, "longest_run": "Our DFT code, r²SCANh single point with band energies (6 atoms, 45 k-points, bands at 3 k-points): 8 s on 16 vCPUs (Intel Xeon)"}]}, "without_a_value": [{"methods": ["OFR2 in VASP"], "why": "Our set-up doesn't run it."}], "notes_on_the_results": {"notes_on_several_methods": [{"methods": ["AM05", "BLYP", "revPBE", "RPBE", "B3LYP"], "note": "Its relaxed structure has space group P4_2/mnm."}]}}